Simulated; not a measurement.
{"formula": "ErCl3", "space_group": "C2/m", "property": "magnetic order and moments", "units": {"spin moment of Er": "μB"}, "notes": ["A real order can be non-collinear, or repeat over a longer distance than any of the few arrangements that are calculated.", "An ordered moment that is measured by neutrons includes the orbital part, and in an antiferromagnet is lowered by zero-point fluctuations of the spins, while a calculated one is the spin within a sphere.", "An atom's calculated moment is the spin within a sphere whose radius is about 0.4 of its shortest bond. That isn't what is measured: in an ionic crystal it leaves out part of the ion's spin, a tenth in one test. So no difference from a measured moment is worked out.", "A calculated order is given here only by its sort, so an antiferromagnetic one may have another pattern than the measured one.", "The measured volume is a single paper's, mostly at room temperature, and other papers' can differ from it by 1 or 2%.", "A ground state's magnetic order is among collinear orders.", "A ground state's spin moment of Er is of the spin within an atomic sphere.", "A hybrid's magnetic order is among a few collinear orders from r²SCAN's search.", "The starting structure is a measured one from the Crystallography Open Database, with 8 atoms in the primitive cell.", "Our PAW files hold the 4f electrons of Er in the core, as those of a trivalent ion, so its 4f moments and levels are left out unless a method treats that shell by name.", "A method without structure_from relaxed the crystal itself. Its time sums all of its runs on this crystal, with any search of magnetic orders. A method with structure_from starts from that ground state, whose runs its time leaves out, and so does one with relaxed_again_from, which then relaxes the crystal by its own method. Runs on elements and free atoms, which many crystals share, are mostly left out too. Machines differ, so like runs' times can differ severalfold. K-points are counted before symmetry."], "caution": "Some of these results are doubtful; see the notes after them.", "measured": [{"quantity": "magnetic order", "value": "antiferromagnetic", "conditions": "in two 120° triangular sublattices that form opposite helices, down to 45 mK, by neutron diffraction, on a powder and a single crystal", "source": "Krämer et al., European Physical Journal B, 2000", "remark": "The calculation holds the 4f electrons of Er in the core, and so leaves out their moments."}, {"quantity": "ordered moment of Er", "value": 3.3, "conditions": "give or take 0.1, down to 45 mK, by neutron diffraction, on a powder and a single crystal", "source": "Krämer et al., European Physical Journal B, 2000", "remark": "The calculation holds the 4f electrons of Er in the core, and so leaves out their moments."}], "calculated": {"the local density approximation": [{"method": "LDA", "program": "our DFT code", "values": {"magnetic order": "none", "spin moment of Er": 0.0}, "volume_above_measured_percent": -7.2, "vCPU_hours": 0.1, "longest_run": "Our DFT code, LDA relaxation (8 atoms, 32 k-points, 13 steps): 25 s on 4 vCPUs (AMD EPYC)"}], "GGAs": [{"method": "AM05", "program": "VASP 6.6.1", "caution": "Some of these results are doubtful; see the notes after them.", "values": {"magnetic order": "none", "spin moment of Er": 0.0}, "volume_above_measured_percent": 67.2}, {"method": "BLYP", "program": "our DFT code", "caution": "Some of these results are doubtful; see the notes after them.", "values": {"magnetic order": "none", "spin moment of Er": 0.0}, "volume_above_measured_percent": 100.6, "vCPU_hours": 0.58, "longest_run": "Our DFT code, BLYP relaxation, unconverged (8 atoms, 32 k-points, 31 steps): 1.9 min on 4 vCPUs (Intel Xeon)"}, {"method": "PBE", "program": "VASP 6.6.1", "values": {"magnetic order": "none", "spin moment of Er": 0.0}, "volume_above_measured_percent": 19.5}, {"method": "PBE", "program": "our DFT code", "values": {"magnetic order": "none", "spin moment of Er": 0.0}, "volume_above_measured_percent": 19.5, "vCPU_hours": 0.12, "longest_run": "Our DFT code, PBE relaxation (8 atoms, 32 k-points, 16 steps): 29 s on 4 vCPUs (AMD EPYC)"}, {"method": "PBEsol", "program": "our DFT code", "values": {"magnetic order": "none", "spin moment of Er": 0.0}, "volume_above_measured_percent": 7.9, "vCPU_hours": 0.11, "longest_run": "Our DFT code, PBEsol relaxation (8 atoms, 32 k-points, 17 steps): 29 s on 4 vCPUs (AMD EPYC)"}, {"method": "PBEsol", "program": "VASP 6.6.1", "values": {"magnetic order": "none", "spin moment of Er": 0.0}, "volume_above_measured_percent": 7.8}, {"method": "revPBE", "program": "our DFT code", "caution": "Some of these results are doubtful; see the notes after them.", "values": {"magnetic order": "none", "spin moment of Er": 0.0}, "volume_above_measured_percent": 52.3, "vCPU_hours": 0.66, "longest_run": "Our DFT code, revPBE relaxation, unconverged (8 atoms, 108 k-points, 30 steps): 1.8 min on 16 vCPUs (Intel Xeon)"}, {"method": "RPBE", "program": "our DFT code", "caution": "Some of these results are doubtful; see the notes after them.", "values": {"magnetic order": "none", "spin moment of Er": 0.0}, "volume_above_measured_percent": 32.1, "vCPU_hours": 0.15, "longest_run": "Our DFT code, RPBE relaxation (8 atoms, 32 k-points, 14 steps): 47 s on 4 vCPUs (Intel Xeon)"}], "GGAs with dispersion forces": [{"method": "BEEF-vdW", "program": "VASP 6.6.1", "values": {"magnetic order": "none", "spin moment of Er": 0.0}, "volume_above_measured_percent": 8.2}, {"method": "optB86b-vdW", "program": "VASP 6.6.1", "values": {"magnetic order": "none", "spin moment of Er": 0.0}, "volume_above_measured_percent": -1.5}, {"method": "optB88-vdW", "program": "VASP 6.6.1", "values": {"magnetic order": "none", "spin moment of Er": 0.0}, "volume_above_measured_percent": -1.1}, {"method": "PBE+D3", "program": "our DFT code", "values": {"magnetic order": "none", "spin moment of Er": 0.0}, "volume_above_measured_percent": 0.2, "vCPU_hours": 0.13, "longest_run": "Our DFT code, PBE+D3 relaxation (8 atoms, 32 k-points, 11 steps): 31 s on 4 vCPUs (Intel Xeon)"}, {"method": "rev-vdW-DF2", "program": "VASP 6.6.1", "values": {"magnetic order": "none", "spin moment of Er": 0.0}, "volume_above_measured_percent": -0.7}, {"method": "revPBE+D3", "program": "our DFT code", "values": {"magnetic order": "none", "spin moment of Er": 0.0}, "volume_above_measured_percent": -1.9, "vCPU_hours": 0.087, "longest_run": "Our DFT code, revPBE+D3 relaxation (8 atoms, 32 k-points, 10 steps): 18 s on 4 vCPUs (AMD EPYC)"}, {"method": "rVV10", "program": "VASP 6.6.1", "values": {"magnetic order": "none", "spin moment of Er": 0.0}, "volume_above_measured_percent": -0.9}, {"method": "vdW-DF-cx", "program": "VASP 6.6.1", "values": {"magnetic order": "none", "spin moment of Er": 0.0}, "volume_above_measured_percent": 1.2}, {"method": "vdW-DF2", "program": "VASP 6.6.1", "values": {"magnetic order": "none", "spin moment of Er": 0.0}, "volume_above_measured_percent": 6.1}, {"method": "vdW-DF3-opt2", "program": "VASP 6.6.1", "values": {"magnetic order": "none", "spin moment of Er": 0.0}, "volume_above_measured_percent": -2.5}], "meta-GGAs": [{"method": "LAK", "program": "VASP 6.6.1", "values": {"magnetic order": "none", "spin moment of Er": 0.0}, "volume_above_measured_percent": 1.5}, {"method": "MS2", "program": "VASP 6.6.1", "values": {"magnetic order": "none", "spin moment of Er": 0.0}, "volume_above_measured_percent": 8.3}, {"method": "revTPSS", "program": "VASP 6.6.1", "caution": "Some of these results are doubtful; see the notes after them.", "values": {"magnetic order": "none", "spin moment of Er": 0.0}, "volume_above_measured_percent": 28.2}, {"method": "r²SCAN", "program": "our DFT code", "values": {"magnetic order": "none", "spin moment of Er": 0.0}, "volume_above_measured_percent": 5.6, "vCPU_hours": 0.092, "longest_run": "Our DFT code, r²SCAN relaxation (8 atoms, 32 k-points, 7 steps): 9 s on 4 vCPUs (AMD EPYC)"}, {"method": "r²SCAN", "program": "VASP 6.6.1", "values": {"magnetic order": "none", "spin moment of Er": 0.0}, "volume_above_measured_percent": 5.3}, {"method": "r²SCAN+D3", "program": "our DFT code", "values": {"magnetic order": "none", "spin moment of Er": 0.0}, "volume_above_measured_percent": -0.3, "vCPU_hours": 0.094, "longest_run": "Our DFT code, r²SCAN+D3 single point (8 atoms, 32 k-points, spin-polarised): 11 s on 4 vCPUs (Intel Xeon)"}, {"method": "r²SCAN+D4", "program": "our DFT code", "values": {"magnetic order": "none", "spin moment of Er": 0.0}, "volume_above_measured_percent": 1.4, "vCPU_hours": 0.083, "longest_run": "Our DFT code, r²SCAN+D4 single point (8 atoms, 32 k-points, spin-polarised): 10 s on 4 vCPUs (Intel Xeon)"}, {"method": "r²SCAN+rVV10", "program": "our DFT code", "values": {"magnetic order": "none", "spin moment of Er": 0.0}, "volume_above_measured_percent": -1.6, "vCPU_hours": 0.14, "longest_run": "Our DFT code, r²SCAN+rVV10 relaxation (8 atoms, 32 k-points, 8 steps): 15 s on 4 vCPUs (AMD EPYC)"}, {"method": "SCAN", "program": "VASP 6.6.1", "values": {"magnetic order": "none", "spin moment of Er": 0.0}, "volume_above_measured_percent": 3.0}], "hybrid functionals": [{"method": "B3LYP", "program": "our DFT code", "caution": "Some of these results are doubtful; see the notes after them.", "values": {"magnetic order": "none", "spin moment of Er": 0.0}, "volume_above_measured_percent": 52.5, "vCPU_hours": 2.4, "longest_run": "Our DFT code, B3LYP relaxation (8 atoms, 18 k-points, 18 steps): 6.2 min on 16 vCPUs (AMD EPYC)"}, {"method": "HSE06", "program": "our DFT code", "caution": "Some of these results are doubtful; see the notes after them.", "values": {"magnetic order": "none", "spin moment of Er": 0.0}, "volume_above_measured_percent": 20.1, "vCPU_hours": 1.3, "longest_run": "Our DFT code, HSE06 relaxation (8 atoms, 18 k-points, 10 steps): 3.0 min on 16 vCPUs (Intel Xeon)"}, {"method": "HSE06+D3", "program": "our DFT code", "values": {"magnetic order": "none", "spin moment of Er": 0.0}, "volume_above_measured_percent": -3.3, "vCPU_hours": 0.89, "longest_run": "Our DFT code, HSE06+D3 relaxation (8 atoms, 20 k-points, 6 steps): 2.2 min on 16 vCPUs (AMD EPYC)"}, {"method": "HSEsol", "program": "our DFT code", "values": {"magnetic order": "none", "spin moment of Er": 0.0}, "volume_above_measured_percent": 8.8, "vCPU_hours": 0.9, "longest_run": "Our DFT code, HSEsol relaxation (8 atoms, 18 k-points, 9 steps): 2.1 min on 16 vCPUs (AMD EPYC)"}, {"method": "PBE0", "program": "our DFT code", "caution": "Some of these results are doubtful; see the notes after them.", "values": {"magnetic order": "none", "spin moment of Er": 0.0}, "volume_above_measured_percent": 20.0, "vCPU_hours": 1.6, "longest_run": "Our DFT code, PBE0 relaxation (8 atoms, 18 k-points, 10 steps): 3.3 min on 16 vCPUs (Intel Xeon)"}, {"method": "r²SCAN0", "program": "our DFT code", "values": {"magnetic order": "none", "spin moment of Er": 0.0}, "volume_above_measured_percent": 5.6, "vCPU_hours": 0.69, "longest_run": "Our DFT code, r²SCAN0 relaxation (8 atoms, 18 k-points, 4 steps): 70 s on 16 vCPUs (Intel Xeon)"}, {"method": "r²SCANh", "program": "our DFT code", "values": {"magnetic order": "none", "spin moment of Er": 0.0}, "volume_above_measured_percent": 5.6, "vCPU_hours": 0.52, "longest_run": "Our DFT code, r²SCANh relaxation (8 atoms, 18 k-points, 4 steps): 61 s on 16 vCPUs (AMD EPYC)"}]}, "without_a_value": [{"methods": ["HSE06 in VASP"], "why": "Our set-up doesn't run it."}, {"methods": ["r²SCAN in ABINIT"], "why": "Our set-up doesn't run it."}, {"methods": ["r²SCAN-L in VASP"], "why": "Our set-up doesn't run it."}, {"methods": ["OFR2 in VASP"], "why": "Our set-up doesn't run it."}], "notes_on_the_results": {"notes_on_several_methods": [{"methods": ["AM05", "BLYP", "revPBE", "revTPSS", "B3LYP"], "note": "Its relaxation moved far from the starting structure, so its bonding may differ from the real crystal's."}, {"methods": ["AM05", "BLYP", "revPBE", "RPBE", "revTPSS", "B3LYP", "HSE06", "PBE0"], "note": "Its layers, chains or molecules are all but unbound in this functional, so its volume probably depends on where the relaxation stopped."}]}}